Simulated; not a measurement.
{"formula": "PbSe", "space_group": "Fm-3m", "property": "cell", "units": {"volume": "Å³ per atom", "a": "Å"}, "notes": ["The measured volume is a single paper's, mostly at room temperature, and other papers' can differ from it by 1 or 2%.", "A calculated cell leaves out zero-point and thermal expansion, unless its method names them.", "The starting structure is a measured one from the Crystallography Open Database, with 2 atoms in the primitive cell.", "A method without structure_from relaxed the crystal itself. Its time sums all of its runs on this crystal, with any search of magnetic orders. A method with structure_from starts from that ground state, whose runs its time leaves out, and so does one with relaxed_again_from, which then relaxes the crystal by its own method. Runs on elements and free atoms, which many crystals share, are mostly left out too. Machines differ, so like runs' times can differ severalfold. K-points are counted before symmetry."], "measured": [{"quantity": "volume", "value": 28.67, "conditions": "at 298 K", "source": "Noda et al., Acta Crystallographica C, 1987; COD 9011360"}, {"quantity": "a", "value": 6.121, "conditions": "at 298 K", "source": "Noda et al., Acta Crystallographica C, 1987; COD 9011360"}], "calculated": {"learned potentials": [{"method": "MACE-MPA-0 (a learned potential that was trained on PBE), at its own relaxed structure and not DFT's", "program": "UPET 0.3.1; MACE 0.3.16; ASE 3.30", "calculation": "a look by learned potentials", "values": {"volume": 30.21}, "minus_measured": {"volume": 1.54}, "vCPU_hours": 0.2, "longest_run": "The learned potentials MACE-MPA-0, PET-MAD, PET-OMat and PET-OMATPES, relaxation in each (4 atoms): 26 s on 4 vCPUs (AMD EPYC)", "time_is_shared_with": ["PET-MAD", "PET-OMATPES", "PET-OMat"]}, {"method": "PET-MAD (a learned potential that was trained on r²SCAN), at its own relaxed structure and not DFT's", "program": "UPET 0.3.1; MACE 0.3.16; ASE 3.30", "calculation": "a look by learned potentials", "values": {"volume": 29.57}, "minus_measured": {"volume": 0.9}, "vCPU_hours": 0.2, "longest_run": "The learned potentials MACE-MPA-0, PET-MAD, PET-OMat and PET-OMATPES, relaxation in each (4 atoms): 26 s on 4 vCPUs (AMD EPYC)", "time_is_shared_with": ["PET-OMATPES", "PET-OMat", "MACE-MPA-0"]}, {"method": "PET-OMat (a learned potential that was trained on PBE), at its own relaxed structure and not DFT's", "program": "UPET 0.3.1; MACE 0.3.16; ASE 3.30", "calculation": "a look by learned potentials", "values": {"volume": 30.03}, "minus_measured": {"volume": 1.36}, "vCPU_hours": 0.2, "longest_run": "The learned potentials MACE-MPA-0, PET-MAD, PET-OMat and PET-OMATPES, relaxation in each (4 atoms): 26 s on 4 vCPUs (AMD EPYC)", "time_is_shared_with": ["PET-MAD", "PET-OMATPES", "MACE-MPA-0"]}, {"method": "PET-OMATPES (a learned potential that was trained on r²SCAN), at its own relaxed structure and not DFT's", "program": "UPET 0.3.1; MACE 0.3.16; ASE 3.30", "calculation": "a look by learned potentials", "values": {"volume": 29.49}, "minus_measured": {"volume": 0.82}, "vCPU_hours": 0.2, "longest_run": "The learned potentials MACE-MPA-0, PET-MAD, PET-OMat and PET-OMATPES, relaxation in each (4 atoms): 26 s on 4 vCPUs (AMD EPYC)", "time_is_shared_with": ["PET-MAD", "PET-OMat", "MACE-MPA-0"]}], "the local density approximation": [{"method": "LDA", "program": "our DFT code", "values": {"volume": 27.52, "a": 6.038}, "minus_measured": {"volume": -1.15, "a": -0.083}, "volume_above_measured_percent": -4.0, "vCPU_hours": 0.012, "longest_run": "Our DFT code, LDA relaxation (2 atoms, 7×7×7 k-mesh, 5 steps): 3 s on 4 vCPUs (Intel Xeon)"}], "GGAs": [{"method": "AM05", "program": "VASP 6.6.1", "values": {"volume": 28.6, "a": 6.116}, "minus_measured": {"volume": -0.07, "a": -0.005}, "volume_above_measured_percent": -0.2}, {"method": "BLYP", "program": "our DFT code", "values": {"volume": 32.12, "a": 6.358}, "minus_measured": {"volume": 3.45, "a": 0.237}, "volume_above_measured_percent": 12.0, "vCPU_hours": 0.014, "longest_run": "Our DFT code, BLYP relaxation (2 atoms, 7×7×7 k-mesh, 5 steps): 3 s on 4 vCPUs (Intel Xeon)"}, {"method": "PBE", "program": "VASP 6.6.1", "values": {"volume": 30.0, "a": 6.215}, "minus_measured": {"volume": 1.33, "a": 0.094}, "volume_above_measured_percent": 4.7}, {"method": "PBE", "program": "our DFT code", "values": {"volume": 30.03, "a": 6.217}, "minus_measured": {"volume": 1.36, "a": 0.096}, "volume_above_measured_percent": 4.8, "vCPU_hours": 0.0067, "longest_run": "Our DFT code, PBE relaxation (2 atoms, 7×7×7 k-mesh, 4 steps): 2 s on 4 vCPUs (Intel Xeon)"}, {"method": "PBEsol", "program": "our DFT code", "values": {"volume": 28.37, "a": 6.1}, "minus_measured": {"volume": -0.3, "a": -0.021}, "volume_above_measured_percent": -1.0, "vCPU_hours": 0.0089, "longest_run": "Our DFT code, PBEsol single point (2 atoms, 6×6×6 k-mesh, spin-polarised): 2 s on 4 vCPUs (Intel Xeon)"}, {"method": "PBEsol", "program": "VASP 6.6.1", "values": {"volume": 28.28, "a": 6.093}, "minus_measured": {"volume": -0.39, "a": -0.028}, "volume_above_measured_percent": -1.4}, {"method": "revPBE", "program": "our DFT code", "values": {"volume": 30.87, "a": 6.274}, "minus_measured": {"volume": 2.2, "a": 0.153}, "volume_above_measured_percent": 7.7, "vCPU_hours": 0.013, "longest_run": "Our DFT code, revPBE relaxation (2 atoms, 7×7×7 k-mesh, 5 steps): 3 s on 4 vCPUs (Intel Xeon)"}, {"method": "RPBE", "program": "our DFT code", "values": {"volume": 31.2, "a": 6.296}, "minus_measured": {"volume": 2.53, "a": 0.175}, "volume_above_measured_percent": 8.8, "vCPU_hours": 0.013, "longest_run": "Our DFT code, RPBE relaxation (2 atoms, 7×7×7 k-mesh, 5 steps): 3 s on 4 vCPUs (Intel Xeon)"}, {"method": "PBEsol, at 300 K with vibrations, on the crystal relaxed again in that", "program": "Our DFT code; the learned potential PET-OMAD; the learned potential PET-MAD; the learned potential PET-OMat", "relaxed_again_from": "r²SCAN+rVV10", "calculation": "quasi-harmonic phonons", "notes": ["Learned potentials only chose its wavevectors and screened its stability."], "values": {"volume": 28.88}, "details": {"volume": "and 28.38 without them"}, "minus_measured": {"volume": 0.21}, "vCPU_hours": 4.7, "longest_run": "Our DFT code, PBEsol single point (12 atoms, 180 k-points): 73 s on 16 vCPUs (Intel Xeon)"}], "GGAs with dispersion forces": [{"method": "BEEF-vdW", "program": "VASP 6.6.1", "values": {"volume": 30.94, "a": 6.279}, "minus_measured": {"volume": 2.27, "a": 0.158}, "volume_above_measured_percent": 7.9}, {"method": "optB86b-vdW", "program": "VASP 6.6.1", "values": {"volume": 29.14, "a": 6.154}, "minus_measured": {"volume": 0.47, "a": 0.033}, "volume_above_measured_percent": 1.6}, {"method": "optB88-vdW", "program": "VASP 6.6.1", "values": {"volume": 29.82, "a": 6.202}, "minus_measured": {"volume": 1.15, "a": 0.081}, "volume_above_measured_percent": 4.0}, {"method": "PBE+D3", "program": "our DFT code", "values": {"volume": 28.83, "a": 6.133}, "minus_measured": {"volume": 0.16, "a": 0.012}, "volume_above_measured_percent": 0.6, "vCPU_hours": 0.0089, "longest_run": "Our DFT code, PBE+D3 relaxation (2 atoms, 7×7×7 k-mesh, 4 steps): 2 s on 4 vCPUs (Intel Xeon)"}, {"method": "rev-vdW-DF2", "program": "VASP 6.6.1", "values": {"volume": 29.29, "a": 6.165}, "minus_measured": {"volume": 0.62, "a": 0.044}, "volume_above_measured_percent": 2.2}, {"method": "revPBE+D3", "program": "our DFT code", "values": {"volume": 28.51, "a": 6.11}, "minus_measured": {"volume": -0.16, "a": -0.011}, "volume_above_measured_percent": -0.5, "vCPU_hours": 0.011, "longest_run": "Our DFT code, revPBE+D3 relaxation (2 atoms, 7×7×7 k-mesh, 5 steps): 3 s on 4 vCPUs (Intel Xeon)"}, {"method": "rVV10", "program": "VASP 6.6.1", "values": {"volume": 30.53, "a": 6.251}, "minus_measured": {"volume": 1.86, "a": 0.13}, "volume_above_measured_percent": 6.5}, {"method": "vdW-DF-cx", "program": "VASP 6.6.1", "values": {"volume": 28.58, "a": 6.115}, "minus_measured": {"volume": -0.09, "a": -0.006}, "volume_above_measured_percent": -0.3}, {"method": "vdW-DF2", "program": "VASP 6.6.1", "values": {"volume": 32.94, "a": 6.411}, "minus_measured": {"volume": 4.27, "a": 0.29}, "volume_above_measured_percent": 14.9}, {"method": "vdW-DF3-opt2", "program": "VASP 6.6.1", "values": {"volume": 29.11, "a": 6.152}, "minus_measured": {"volume": 0.44, "a": 0.031}, "volume_above_measured_percent": 1.5}], "meta-GGAs": [{"method": "LAK", "program": "VASP 6.6.1", "values": {"volume": 31.67, "a": 6.328}, "minus_measured": {"volume": 3.0, "a": 0.207}, "volume_above_measured_percent": 10.5}, {"method": "MS2", "program": "VASP 6.6.1", "values": {"volume": 28.62, "a": 6.118}, "minus_measured": {"volume": -0.05, "a": -0.003}, "volume_above_measured_percent": -0.1}, {"method": "OFR2", "program": "VASP 6.6.1", "values": {"volume": 28.37, "a": 6.1}, "minus_measured": {"volume": -0.3, "a": -0.021}, "volume_above_measured_percent": -1.0}, {"method": "revTPSS", "program": "VASP 6.6.1", "values": {"volume": 29.13, "a": 6.154}, "minus_measured": {"volume": 0.46, "a": 0.033}, "volume_above_measured_percent": 1.6}, {"method": "r²SCAN", "program": "our DFT code", "values": {"volume": 29.46, "a": 6.177}, "minus_measured": {"volume": 0.79, "a": 0.056}, "volume_above_measured_percent": 2.8, "vCPU_hours": 0.013, "longest_run": "Our DFT code, r²SCAN relaxation (2 atoms, 7×7×7 k-mesh, 4 steps): 4 s on 4 vCPUs (Intel Xeon)"}, {"method": "r²SCAN", "program": "VASP 6.6.1", "values": {"volume": 29.43, "a": 6.175}, "minus_measured": {"volume": 0.76, "a": 0.054}, "volume_above_measured_percent": 2.7}, {"method": "r²SCAN", "program": "ABINIT 10.8.3", "values": {"volume": 29.47, "a": 6.177}, "minus_measured": {"volume": 0.8, "a": 0.056}, "volume_above_measured_percent": 2.8}, {"method": "r²SCAN+D3", "program": "our DFT code", "values": {"volume": 28.94, "a": 6.14}, "minus_measured": {"volume": 0.27, "a": 0.019}, "volume_above_measured_percent": 1.0, "vCPU_hours": 0.012, "longest_run": "Our DFT code, r²SCAN+D3 single point (2 atoms, 6×6×6 k-mesh, spin-polarised): 3 s on 4 vCPUs (Intel Xeon)"}, {"method": "r²SCAN+D4", "program": "our DFT code", "values": {"volume": 29.11, "a": 6.152}, "minus_measured": {"volume": 0.44, "a": 0.031}, "volume_above_measured_percent": 1.5, "vCPU_hours": 0.011, "longest_run": "Our DFT code, r²SCAN+D4 single point (2 atoms, 6×6×6 k-mesh, spin-polarised): 3 s on 4 vCPUs (Intel Xeon)"}, {"method": "r²SCAN+rVV10", "program": "our DFT code", "values": {"volume": 28.94, "a": 6.14}, "minus_measured": {"volume": 0.27, "a": 0.019}, "volume_above_measured_percent": 0.9, "vCPU_hours": 0.024, "longest_run": "Our DFT code, r²SCAN+rVV10 relaxation (2 atoms, 7×7×7 k-mesh, 4 steps): 7 s on 4 vCPUs (Intel Xeon)"}, {"method": "r²SCAN-L", "program": "VASP 6.6.1", "values": {"volume": 29.71, "a": 6.195}, "minus_measured": {"volume": 1.04, "a": 0.074}, "volume_above_measured_percent": 3.7}, {"method": "SCAN", "program": "VASP 6.6.1", "values": {"volume": 29.08, "a": 6.151}, "minus_measured": {"volume": 0.41, "a": 0.03}, "volume_above_measured_percent": 1.5}, {"method": "r²SCAN+rVV10, at 300 K with vibrations", "program": "Our DFT code; the learned potential PET-OMAD; the learned potential PET-MAD; the learned potential PET-OMat", "structure_from": "r²SCAN+rVV10", "calculation": "quasi-harmonic phonons", "notes": ["Learned potentials only chose its wavevectors and screened its stability."], "values": {"volume": 29.49}, "details": {"volume": "and 28.94 without them"}, "minus_measured": {"volume": 0.82}, "vCPU_hours": 22, "longest_run": "Our DFT code, r²SCAN+rVV10 single point (12 atoms, 160 k-points): 6.0 min on 16 vCPUs (Intel Xeon)"}], "hybrid functionals": [{"method": "B3LYP", "program": "our DFT code", "values": {"volume": 31.18, "a": 6.295}, "minus_measured": {"volume": 2.51, "a": 0.174}, "volume_above_measured_percent": 8.8, "vCPU_hours": 0.19, "longest_run": "Our DFT code, B3LYP relaxation (2 atoms, 5×5×5 k-mesh, 4 steps): 36 s on 16 vCPUs (Intel Xeon)"}, {"method": "HSE06", "program": "our DFT code", "values": {"volume": 29.33, "a": 6.168}, "minus_measured": {"volume": 0.66, "a": 0.047}, "volume_above_measured_percent": 2.3, "vCPU_hours": 0.097, "longest_run": "Our DFT code, HSE06 relaxation (2 atoms, 5×5×5 k-mesh, 4 steps): 14 s on 16 vCPUs (Intel Xeon)"}, {"method": "HSE06", "program": "VASP 6.6.1", "values": {"volume": 29.32, "a": 6.167}, "minus_measured": {"volume": 0.65, "a": 0.046}, "volume_above_measured_percent": 2.3}, {"method": "HSE06+D3", "program": "our DFT code", "values": {"volume": 27.88, "a": 6.064}, "minus_measured": {"volume": -0.79, "a": -0.057}, "volume_above_measured_percent": -2.8, "vCPU_hours": 0.22, "longest_run": "Our DFT code, HSE06+D3 relaxation (2 atoms, 5×5×5 k-mesh, 4 steps): 23 s on 16 vCPUs (Intel Xeon)"}, {"method": "HSEsol", "program": "our DFT code", "values": {"volume": 28.31, "a": 6.095}, "minus_measured": {"volume": -0.36, "a": -0.026}, "volume_above_measured_percent": -1.3, "vCPU_hours": 0.12, "longest_run": "Our DFT code, HSEsol relaxation (2 atoms, 5×5×5 k-mesh, 4 steps): 17 s on 16 vCPUs (Intel Xeon)"}, {"method": "PBE0", "program": "our DFT code", "values": {"volume": 29.31, "a": 6.167}, "minus_measured": {"volume": 0.64, "a": 0.046}, "volume_above_measured_percent": 2.3, "vCPU_hours": 0.087, "longest_run": "Our DFT code, PBE0 relaxation (2 atoms, 5×5×5 k-mesh, 3 steps): 10 s on 16 vCPUs (Intel Xeon)"}, {"method": "r²SCAN0", "program": "our DFT code", "values": {"volume": 29.17, "a": 6.157}, "minus_measured": {"volume": 0.5, "a": 0.036}, "volume_above_measured_percent": 1.7, "vCPU_hours": 0.13, "longest_run": "Our DFT code, r²SCAN0 relaxation (2 atoms, 5×5×5 k-mesh, 4 steps): 14 s on 16 vCPUs (Intel Xeon)"}, {"method": "r²SCANh", "program": "our DFT code", "values": {"volume": 29.31, "a": 6.167}, "minus_measured": {"volume": 0.64, "a": 0.046}, "volume_above_measured_percent": 2.3, "vCPU_hours": 0.1, "longest_run": "Our DFT code, r²SCANh relaxation (2 atoms, 5×5×5 k-mesh, 4 steps): 16 s on 16 vCPUs (Intel Xeon)"}]}, "without_a_value": [{"methods": ["AFQMC on the volume"], "why": "It gave no result. Starting from PBEsol's orbitals, Hartree–Fock gives it a gap of only 0.8 eV on one k-mesh, and this set-up takes the RPA on its orbitals only from a gap of 2 eV."}]}